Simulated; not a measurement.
{"formula": "BiB3O6", "space_group": "C2", "property": "permittivity and refractive index", "units": {}, "notes": ["A static permittivity can change greatly with temperature where a phonon is soft.", "The starting structure is a measured one from the Crystallography Open Database, with 10 atoms in the primitive cell.", "A method without structure_from relaxed the crystal itself. Its time sums all of its runs on this crystal, with any search of magnetic orders. A method with structure_from starts from that ground state, whose runs its time leaves out, and so does one with relaxed_again_from, which then relaxes the crystal by its own method. Runs on elements and free atoms, which many crystals share, are mostly left out too. Machines differ, so like runs' times can differ severalfold. K-points are counted before symmetry."], "notes_on_several_methods": [{"methods": ["B3LYP", "HSE06", "HSE06+D3", "HSEsol", "PBE0", "r²SCAN0", "r²SCANh"], "note": "The force constants come from a coarser k-mesh than usual, and are corrected by the change that r²SCAN shows between the two."}], "caution": "Some of these results are doubtful; see the notes after them.", "measured": [{"quantity": "static permittivity along b", "value": 8.4, "conditions": "along b, at constant stress, at room temperature, by impedance measurements, on a single crystal", "source": "Yu et al., Journal of Materials Chemistry C, 2014", "remark": "In this crystal's measurements, a, b and c should be those of about 7.12, 4.99 and 6.51 Å. They haven't been renamed to suit the calculated cell, which may name its axes otherwise, as may the papers."}, {"quantity": "static permittivity along c", "value": 13.8, "conditions": "along c, at constant stress, at room temperature, by impedance measurements, on a single crystal", "source": "Yu et al., Journal of Materials Chemistry C, 2014", "remark": "In this crystal's measurements, a, b and c should be those of about 7.12, 4.99 and 6.51 Å. They haven't been renamed to suit the calculated cell, which may name its axes otherwise, as may the papers."}, {"quantity": "electronic permittivity along b", "value": 2.9, "conditions": "along b, at 300 K, by infrared reflectivity, on a single crystal", "source": "Gössling et al., arXiv:cond-mat/0505556, 2005", "remark": "In this crystal's measurements, a, b and c should be those of about 7.12, 4.99 and 6.51 Å. They haven't been renamed to suit the calculated cell, which may name its axes otherwise, as may the papers."}], "calculated": {"the local density approximation": [{"method": "LDA", "program": "our DFT code", "structure_from": "LDA", "calculation": "the dielectric response", "values": {"static permittivity": 9.45, "electronic permittivity": 3.73}, "details": {"static permittivity": "a mean over directions, with 12.5 along a, 6.39 across it in the plane of a and b, and 9.47 normal to that of the calculated C2 cell", "electronic permittivity": "a mean over directions, with 4.01 along a, 3.46 across it in the plane of a and b, and 3.74 normal to that of the calculated C2 cell"}, "vCPU_hours": 0.16, "longest_run": "Our DFT code, LDA DFPT Γ-point phonons, permittivity and Born charges with their ground state (10 atoms, 96 k-points, 256-point k-mesh for the field's response in a reduced basis): 37 s on 16 vCPUs (AMD EPYC)"}], "GGAs": [{"method": "BLYP", "program": "our DFT code", "structure_from": "BLYP", "calculation": "the dielectric response", "caution": "Some of these results are doubtful; see the notes after them.", "values": {"static permittivity": 8.19, "electronic permittivity": 3.26}, "details": {"static permittivity": "a mean over directions, with 9.98 along a, 5.77 across it in the plane of a and b, and 8.84 normal to that of the calculated C2 cell", "electronic permittivity": "a mean over directions, with 3.43 along a, 3.03 across it in the plane of a and b, and 3.32 normal to that of the calculated C2 cell"}, "vCPU_hours": 0.28, "longest_run": "Our DFT code, BLYP DFPT Γ-point phonons, permittivity and Born charges with their ground state (10 atoms, 75 k-points, 144-point k-mesh for the field's response in a reduced basis): 62 s on 16 vCPUs (AMD EPYC)"}, {"method": "PBE", "program": "our DFT code", "structure_from": "PBE", "calculation": "the dielectric response", "caution": "Some of these results are doubtful; see the notes after them.", "values": {"static permittivity": 8.29, "electronic permittivity": 3.34}, "details": {"static permittivity": "a mean over directions, with 10.3 along a, 5.77 across it in the plane of a and b, and 8.75 normal to that of the calculated C2 cell", "electronic permittivity": "a mean over directions, with 3.54 along a, 3.1 across it in the plane of a and b, and 3.39 normal to that of the calculated C2 cell"}, "vCPU_hours": 0.21, "longest_run": "Our DFT code, PBE DFPT Γ-point phonons, permittivity and Born charges with their ground state (10 atoms, 75 k-points, 144-point k-mesh for the field's response in a reduced basis): 48 s on 16 vCPUs (AMD EPYC)"}, {"method": "PBEsol", "program": "our DFT code", "structure_from": "PBEsol", "calculation": "the dielectric response", "values": {"static permittivity": 8.44, "electronic permittivity": 3.48}, "details": {"static permittivity": "a mean over directions, with 10.8 along a, 5.78 across it in the plane of a and b, and 8.7 normal to that of the calculated C2 cell", "electronic permittivity": "a mean over directions, with 3.71 along a, 3.22 across it in the plane of a and b, and 3.51 normal to that of the calculated C2 cell"}, "vCPU_hours": 0.35, "longest_run": "Our DFT code, PBEsol DFPT Γ-point phonons, permittivity and Born charges with their ground state (10 atoms, 96 k-points, 256-point k-mesh for the field's response in a reduced basis): 79 s on 16 vCPUs (AMD EPYC)"}, {"method": "PBEsol, on the structure from r²SCAN", "program": "our DFT code", "structure_from": "r²SCAN", "calculation": "the electrons' response", "values": {"electronic permittivity": 3.54}, "details": {"electronic permittivity": "a mean over directions, with 3.79 along a, 3.26 across it in the plane of a and b, and 3.56 normal to that of the calculated C2 cell"}, "vCPU_hours": 0.082, "longest_run": "Our DFT code, PBEsol DFPT permittivity and Born charges with their ground state (10 atoms, 96 k-points, 256-point k-mesh for the field's response in a reduced basis): 18 s on 16 vCPUs (AMD EPYC)"}, {"method": "revPBE", "program": "our DFT code", "structure_from": "revPBE", "calculation": "the dielectric response", "caution": "Some of these results are doubtful; see the notes after them.", "values": {"static permittivity": 8.22, "electronic permittivity": 3.25}, "details": {"static permittivity": "a mean over directions, with 10 along a, 5.75 across it in the plane of a and b, and 8.88 normal to that of the calculated C2 cell", "electronic permittivity": "a mean over directions, with 3.41 along a, 3.02 across it in the plane of a and b, and 3.32 normal to that of the calculated C2 cell"}, "vCPU_hours": 0.44, "longest_run": "Our DFT code, revPBE DFPT Γ-point phonons, permittivity and Born charges with their ground state (10 atoms, 75 k-points, 144-point k-mesh for the field's response in a reduced basis): 99 s on 16 vCPUs (Intel Xeon)"}, {"method": "RPBE", "program": "our DFT code", "structure_from": "RPBE", "calculation": "the dielectric response", "caution": "Some of these results are doubtful; see the notes after them.", "values": {"static permittivity": 8.27, "electronic permittivity": 3.24}, "details": {"static permittivity": "a mean over directions, with 10.1 along a, 5.76 across it in the plane of a and b, and 8.97 normal to that of the calculated C2 cell", "electronic permittivity": "a mean over directions, with 3.39 along a, 3.01 across it in the plane of a and b, and 3.31 normal to that of the calculated C2 cell"}, "vCPU_hours": 0.19, "longest_run": "Our DFT code, RPBE DFPT Γ-point phonons, permittivity and Born charges with their ground state (10 atoms, 75 k-points, 144-point k-mesh for the field's response in a reduced basis): 42 s on 16 vCPUs (AMD EPYC)"}], "GGAs with dispersion forces": [{"method": "PBE+D3", "program": "our DFT code", "structure_from": "PBE+D3", "calculation": "the dielectric response", "values": {"static permittivity": 8.97, "electronic permittivity": 3.52}, "details": {"static permittivity": "a mean over directions, with 11.8 along a, 5.92 across it in the plane of a and b, and 9.19 normal to that of the calculated C2 cell", "electronic permittivity": "a mean over directions, with 3.79 along a, 3.25 across it in the plane of a and b, and 3.53 normal to that of the calculated C2 cell"}, "vCPU_hours": 0.42, "longest_run": "Our DFT code, PBE+D3 DFPT Γ-point phonons, permittivity and Born charges with their ground state (10 atoms, 96 k-points, 256-point k-mesh for the field's response in a reduced basis): 94 s on 16 vCPUs (Intel Xeon)"}, {"method": "revPBE+D3", "program": "our DFT code", "structure_from": "revPBE+D3", "calculation": "the dielectric response", "values": {"static permittivity": 9.61, "electronic permittivity": 3.6}, "details": {"static permittivity": "a mean over directions, with 12.9 along a, 6.18 across it in the plane of a and b, and 9.78 normal to that of the calculated C2 cell", "electronic permittivity": "a mean over directions, with 3.89 along a, 3.32 across it in the plane of a and b, and 3.58 normal to that of the calculated C2 cell"}, "vCPU_hours": 0.19, "longest_run": "Our DFT code, revPBE+D3 DFPT Γ-point phonons, permittivity and Born charges with their ground state (10 atoms, 96 k-points, 256-point k-mesh for the field's response in a reduced basis): 42 s on 16 vCPUs (AMD EPYC)"}], "meta-GGAs": [{"method": "r²SCAN", "program": "our DFT code", "structure_from": "r²SCAN", "calculation": "the dielectric response", "values": {"static permittivity": 8.57, "electronic permittivity": 3.31}, "details": {"static permittivity": "a mean over directions, with 11.1 along a, 5.6 across it in the plane of a and b, and 9.03 normal to that of the calculated C2 cell", "electronic permittivity": "a mean over directions, with 3.52 along a, 3.09 across it in the plane of a and b, and 3.33 normal to that of the calculated C2 cell"}, "vCPU_hours": 0.43, "longest_run": "Our DFT code, r²SCAN DFPT Γ-point phonons, permittivity and Born charges with their ground state (10 atoms, 96 k-points, 256-point k-mesh for the field's response in a reduced basis, 512-point k-mesh for the sum of the electric susceptibility): 96 s on 16 vCPUs (AMD EPYC)"}, {"method": "r²SCAN", "program": "VASP 6.6.1", "structure_from": "r²SCAN", "calculation": "the dielectric response", "notes": ["VASP calculated the response to a field from finite fields, and the vibrations at Γ from displacements in r²SCAN, for the crystal as our DFT code relaxed it."], "values": {"static permittivity": 8.6, "electronic permittivity": 3.31}, "details": {"static permittivity": "a mean over directions, with 11.1 along a, 5.65 across it in the plane of a and b, and 9.1 normal to that of the calculated C2 cell", "electronic permittivity": "a mean over directions, with 3.52 along a, 3.09 across it in the plane of a and b, and 3.33 normal to that of the calculated C2 cell"}}, {"method": "r²SCAN", "program": "our DFT code", "structure_from": "r²SCAN+rVV10", "calculation": "the dielectric response", "values": {"electronic permittivity": 3.45}, "details": {"electronic permittivity": "a mean over directions, with 3.68 along a, 3.22 across it in the plane of a and b, and 3.44 normal to that of the calculated C2 cell"}, "vCPU_hours": 1.9, "longest_run": "Our DFT code, r²SCAN+rVV10 finite-difference Γ-point phonons with their ground state (10 atoms, 96 k-points): 6.5 min on 16 vCPUs (AMD EPYC)", "time_is_shared_with": ["r²SCAN+rVV10"]}, {"method": "r²SCAN", "program": "our DFT code", "structure_from": "r²SCAN+D4", "calculation": "the dielectric response", "values": {"electronic permittivity": 3.39}, "details": {"electronic permittivity": "a mean over directions, with 3.62 along a, 3.16 across it in the plane of a and b, and 3.4 normal to that of the calculated C2 cell"}, "vCPU_hours": 0.33, "longest_run": "Our DFT code, r²SCAN+D4 finite-difference Γ-point phonons with their ground state (10 atoms, 96 k-points): 45 s on 16 vCPUs (AMD EPYC)", "time_is_shared_with": ["r²SCAN+D4"]}, {"method": "r²SCAN with independent particles and r²SCAN's gap", "program": "our DFT code", "structure_from": "r²SCAN", "calculation": "an absorption spectrum", "qualified_as": {"electronic permittivity": "a mean over directions"}, "values": {"electronic permittivity": 3.45}, "vCPU_hours": 0.13, "longest_run": "Our DFT code, r²SCAN single point with independent-particle optics (10 atoms, 144 k-points, 27 empty bands): 1.8 min on 4 vCPUs (AMD EPYC)"}, {"method": "r²SCAN with spin–orbit coupling, by independent particles and with the shift to HSE06's gap", "program": "our DFT code", "structure_from": "r²SCAN", "calculation": "an absorption spectrum with spin–orbit coupling", "qualified_as": {"electronic permittivity": "a mean over directions"}, "values": {"electronic permittivity": 3.33}, "vCPU_hours": 11, "longest_run": "Our DFT code, r²SCAN+SOC single point with independent-particle optics (10 atoms, 240 k-points, 6,480-point k-mesh for the optics, 54 empty bands): 35 min on 16 vCPUs (Intel Xeon)"}, {"method": "r²SCAN+D3", "program": "our DFT code", "structure_from": "r²SCAN+D3", "calculation": "the dielectric response", "values": {"static permittivity": 8.99, "electronic permittivity": 3.4}, "details": {"static permittivity": "a mean over directions, with 11.8 along a, 5.82 across it in the plane of a and b, and 9.34 normal to that of the calculated C2 cell", "electronic permittivity": "a mean over directions, with 3.62 along a, 3.17 across it in the plane of a and b, and 3.4 normal to that of the calculated C2 cell"}, "vCPU_hours": 0.7, "longest_run": "Our DFT code, r²SCAN+D3 DFPT Γ-point phonons, permittivity and Born charges with their ground state (10 atoms, 96 k-points, 256-point k-mesh for the field's response in a reduced basis): 2.6 min on 16 vCPUs (Intel Xeon)"}, {"method": "r²SCAN+D4", "program": "our DFT code", "structure_from": "r²SCAN+D4", "calculation": "the dielectric response", "values": {"static permittivity": 8.97}, "details": {"static permittivity": "a mean over directions, with 11.8 along a, 5.81 across it in the plane of a and b, and 9.33 normal to that of the calculated C2 cell"}, "vCPU_hours": 0.33, "longest_run": "Our DFT code, r²SCAN+D4 finite-difference Γ-point phonons with their ground state (10 atoms, 96 k-points): 45 s on 16 vCPUs (AMD EPYC)", "time_is_shared_with": ["r²SCAN"]}, {"method": "r²SCAN+rVV10", "program": "our DFT code", "structure_from": "r²SCAN+rVV10", "calculation": "the dielectric response", "values": {"static permittivity": 9.25}, "details": {"static permittivity": "a mean over directions, with 12.2 along a, 6.01 across it in the plane of a and b, and 9.57 normal to that of the calculated C2 cell"}, "vCPU_hours": 1.9, "longest_run": "Our DFT code, r²SCAN+rVV10 finite-difference Γ-point phonons with their ground state (10 atoms, 96 k-points): 6.5 min on 16 vCPUs (AMD EPYC)", "time_is_shared_with": ["r²SCAN"]}, {"method": "r²SCAN, on the structure from r²SCAN", "program": "our DFT code", "structure_from": "r²SCAN", "calculation": "the electrons' response", "values": {"electronic permittivity": 3.31}, "details": {"electronic permittivity": "a mean over directions, with 3.52 along a, 3.09 across it in the plane of a and b, and 3.33 normal to that of the calculated C2 cell"}, "vCPU_hours": 0.15, "longest_run": "Our DFT code, r²SCAN DFPT permittivity and Born charges with their ground state (10 atoms, 96 k-points, 256-point k-mesh for the field's response in a reduced basis): 32 s on 16 vCPUs (AMD EPYC)"}], "hybrid functionals": [{"method": "B3LYP", "program": "our DFT code", "structure_from": "B3LYP", "calculation": "the dielectric response", "caution": "Some of these results are doubtful; see the notes after them.", "values": {"static permittivity": 7.82, "electronic permittivity": 3.04}, "details": {"static permittivity": "a mean over directions, with 9.56 along a, 5.32 across it in the plane of a and b, and 8.58 normal to that of the calculated C2 cell", "electronic permittivity": "a mean over directions, with 3.18 along a, 2.84 across it in the plane of a and b, and 3.09 normal to that of the calculated C2 cell"}, "vCPU_hours": 4.9, "longest_run": "Our DFT code, B3LYP DFPT Γ-point phonons with their ground state (10 atoms, 30 k-points): 8.0 min on 16 vCPUs (AMD EPYC)"}, {"method": "HSE06", "program": "our DFT code", "structure_from": "HSE06", "calculation": "the dielectric response", "values": {"static permittivity": 7.89, "electronic permittivity": 3.08}, "details": {"static permittivity": "a mean over directions, with 9.88 along a, 5.28 across it in the plane of a and b, and 8.52 normal to that of the calculated C2 cell", "electronic permittivity": "a mean over directions, with 3.24 along a, 2.88 across it in the plane of a and b, and 3.12 normal to that of the calculated C2 cell"}, "vCPU_hours": 4.5, "longest_run": "Our DFT code, HSE06 DFPT Γ-point phonons with their ground state (10 atoms, 48 k-points): 8.6 min on 16 vCPUs (AMD EPYC)"}, {"method": "HSE06+D3", "program": "our DFT code", "structure_from": "HSE06+D3", "calculation": "the dielectric response", "values": {"static permittivity": 8.57, "electronic permittivity": 3.24}, "details": {"static permittivity": "a mean over directions, with 11.2 along a, 5.54 across it in the plane of a and b, and 8.93 normal to that of the calculated C2 cell", "electronic permittivity": "a mean over directions, with 3.45 along a, 3.02 across it in the plane of a and b, and 3.25 normal to that of the calculated C2 cell"}, "vCPU_hours": 6.6, "longest_run": "Our DFT code, HSE06+D3 DFPT Γ-point phonons with their ground state (10 atoms, 48 k-points): 17 min on 16 vCPUs (AMD EPYC)"}, {"method": "HSE06, on the structure from r²SCAN", "program": "our DFT code", "structure_from": "r²SCAN", "calculation": "the electrons' response", "values": {"electronic permittivity": 3.2}, "details": {"electronic permittivity": "a mean over directions, with 3.4 along a, 2.99 across it in the plane of a and b, and 3.22 normal to that of the calculated C2 cell"}, "vCPU_hours": 2.4, "longest_run": "Our DFT code, HSE06 DFPT permittivity and Born charges with their ground state (10 atoms, 108 k-points): 6.5 min on 16 vCPUs (Intel Xeon)"}, {"method": "HSEsol", "program": "our DFT code", "structure_from": "HSEsol", "calculation": "the dielectric response", "values": {"static permittivity": 8.02, "electronic permittivity": 3.18}, "details": {"static permittivity": "a mean over directions, with 10.2 along a, 5.35 across it in the plane of a and b, and 8.48 normal to that of the calculated C2 cell", "electronic permittivity": "a mean over directions, with 3.36 along a, 2.97 across it in the plane of a and b, and 3.21 normal to that of the calculated C2 cell"}, "vCPU_hours": 5.0, "longest_run": "Our DFT code, HSEsol DFPT Γ-point phonons with their ground state (10 atoms, 48 k-points): 7.6 min on 16 vCPUs (AMD EPYC)"}, {"method": "PBE0", "program": "our DFT code", "structure_from": "PBE0", "calculation": "the dielectric response", "values": {"static permittivity": 7.89, "electronic permittivity": 3.08}, "details": {"static permittivity": "a mean over directions, with 9.87 along a, 5.28 across it in the plane of a and b, and 8.52 normal to that of the calculated C2 cell", "electronic permittivity": "a mean over directions, with 3.24 along a, 2.88 across it in the plane of a and b, and 3.12 normal to that of the calculated C2 cell"}, "vCPU_hours": 6.4, "longest_run": "Our DFT code, PBE0 DFPT Γ-point phonons with their ground state (10 atoms, 48 k-points): 10 min on 16 vCPUs (AMD EPYC)"}, {"method": "r²SCAN with independent particles and HSE06's gap", "program": "our DFT code", "structure_from": "r²SCAN", "calculation": "an absorption spectrum", "qualified_as": {"electronic permittivity": "a mean over directions"}, "values": {"electronic permittivity": 3.25}, "vCPU_hours": 0.2, "longest_run": "Our DFT code, r²SCAN single point with independent-particle optics (10 atoms, 144 k-points, 27 empty bands): 96 s on 4 vCPUs (AMD EPYC)"}, {"method": "r²SCAN0", "program": "our DFT code", "structure_from": "r²SCAN0", "calculation": "the dielectric response", "values": {"static permittivity": 8.19, "electronic permittivity": 3.09}, "details": {"static permittivity": "a mean over directions, with 10.5 along a, 5.29 across it in the plane of a and b, and 8.81 normal to that of the calculated C2 cell", "electronic permittivity": "a mean over directions, with 3.26 along a, 2.9 across it in the plane of a and b, and 3.11 normal to that of the calculated C2 cell"}, "vCPU_hours": 8.5, "longest_run": "Our DFT code, r²SCAN0 DFPT Γ-point phonons with their ground state (10 atoms, 48 k-points): 21 min on 16 vCPUs (Intel Xeon)"}, {"method": "r²SCANh", "program": "our DFT code", "structure_from": "r²SCANh", "calculation": "the dielectric response", "values": {"static permittivity": 8.4, "electronic permittivity": 3.21}, "details": {"static permittivity": "a mean over directions, with 10.8 along a, 5.46 across it in the plane of a and b, and 8.93 normal to that of the calculated C2 cell", "electronic permittivity": "a mean over directions, with 3.4 along a, 3 across it in the plane of a and b, and 3.23 normal to that of the calculated C2 cell"}, "vCPU_hours": 4.7, "longest_run": "Our DFT code, r²SCANh DFPT Γ-point phonons with their ground state (10 atoms, 48 k-points): 8.7 min on 16 vCPUs (AMD EPYC)"}], "GW and the Bethe–Salpeter equation": [{"method": "r²SCAN with independent particles and G₀W₀'s gap", "program": "our DFT code", "structure_from": "r²SCAN", "calculation": "an absorption spectrum", "qualified_as": {"electronic permittivity": "a mean over directions"}, "values": {"electronic permittivity": 3.05}, "vCPU_hours": 0.7, "longest_run": "Our DFT code, G₀W₀@r²SCAN quasiparticle energies with their ground state (10 atoms, 48 k-points, 288 bands, 100 eV screening cutoff): 3.2 min on 4 vCPUs (AMD EPYC)"}]}, "notes_on_the_results": {"notes_on_several_methods": [{"methods": ["BLYP", "PBE", "revPBE", "RPBE", "B3LYP"], "note": "Its relaxation moved far from the starting structure, so its bonding may differ from the real crystal's."}]}}